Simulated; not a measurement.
{"formula": "CaMgSi2O6", "space_group": "C2/c", "property": "cell", "units": {"volume": "Å³ per atom", "a": "Å", "b": "Å", "c": "Å", "β": "degrees"}, "notes": ["The measured volume is a single paper's, mostly at room temperature, and other papers' can differ from it by 1 or 2%.", "A calculated cell leaves out zero-point and thermal expansion, unless its method names them.", "The starting structure is a measured one from the Crystallography Open Database, with 20 atoms in the primitive cell.", "The measured cell has been carried to the calculated one's setting, which needn't be its paper's.", "A method without structure_from relaxed the crystal itself. Its time sums all of its runs on this crystal, with any search of magnetic orders. A method with structure_from starts from that ground state, whose runs its time leaves out, and so does one with relaxed_again_from, which then relaxes the crystal by its own method. Runs on elements and free atoms, which many crystals share, are mostly left out too. Machines differ, so like runs' times can differ severalfold. K-points are counted before symmetry."], "measured": [{"quantity": "volume", "value": 10.96, "conditions": "at an unlisted temperature", "source": "Thompson and Downs, American Mineralogist, 2007; COD 1000007"}, {"quantity": "a", "value": 9.74, "conditions": "at an unlisted temperature", "source": "Thompson and Downs, American Mineralogist, 2007; COD 1000007"}, {"quantity": "b", "value": 8.917, "conditions": "at an unlisted temperature", "source": "Thompson and Downs, American Mineralogist, 2007; COD 1000007"}, {"quantity": "c", "value": 5.25, "conditions": "at an unlisted temperature", "source": "Thompson and Downs, American Mineralogist, 2007; COD 1000007"}, {"quantity": "β", "value": 105.87, "conditions": "at an unlisted temperature", "source": "Thompson and Downs, American Mineralogist, 2007; COD 1000007"}], "calculated": {"the local density approximation": [{"method": "LDA", "program": "our DFT code", "values": {"volume": 10.58, "a": 9.653, "b": 8.758, "c": 5.202, "β": 105.75}, "minus_measured": {"volume": -0.38, "a": -0.087, "b": -0.159, "c": -0.048, "β": -0.12}, "volume_above_measured_percent": -3.5, "vCPU_hours": 0.13, "longest_run": "Our DFT code, LDA relaxation (20 atoms, 45 k-points, 8 steps): 50 s on 4 vCPUs (AMD EPYC)"}], "GGAs": [{"method": "AM05", "program": "VASP 6.6.1", "values": {"volume": 11.14, "a": 9.817, "b": 8.944, "c": 5.291, "β": 106.44}, "minus_measured": {"volume": 0.18, "a": 0.077, "b": 0.027, "c": 0.041, "β": 0.57}, "volume_above_measured_percent": 1.6}, {"method": "BLYP", "program": "our DFT code", "values": {"volume": 11.69, "a": 9.981, "b": 9.101, "c": 5.382, "β": 106.97}, "minus_measured": {"volume": 0.73, "a": 0.241, "b": 0.184, "c": 0.132, "β": 1.1}, "volume_above_measured_percent": 6.6, "vCPU_hours": 0.16, "longest_run": "Our DFT code, BLYP relaxation (20 atoms, 45 k-points, 13 steps): 81 s on 4 vCPUs (AMD EPYC)"}, {"method": "PBE", "program": "our DFT code", "values": {"volume": 11.4, "a": 9.888, "b": 9.025, "c": 5.329, "β": 106.43}, "minus_measured": {"volume": 0.44, "a": 0.148, "b": 0.108, "c": 0.079, "β": 0.56}, "volume_above_measured_percent": 4.0, "vCPU_hours": 0.11, "longest_run": "Our DFT code, PBE relaxation (20 atoms, 45 k-points, 7 steps): 41 s on 4 vCPUs (AMD EPYC)"}, {"method": "PBEsol", "program": "our DFT code", "values": {"volume": 11.0, "a": 9.772, "b": 8.898, "c": 5.266, "β": 106.07}, "minus_measured": {"volume": 0.04, "a": 0.032, "b": -0.019, "c": 0.016, "β": 0.2}, "volume_above_measured_percent": 0.3, "vCPU_hours": 0.11, "longest_run": "Our DFT code, PBEsol relaxation (20 atoms, 45 k-points, 8 steps): 33 s on 4 vCPUs (AMD EPYC)"}, {"method": "revPBE", "program": "our DFT code", "values": {"volume": 11.75, "a": 9.991, "b": 9.136, "c": 5.383, "β": 106.94}, "minus_measured": {"volume": 0.79, "a": 0.251, "b": 0.219, "c": 0.133, "β": 1.07}, "volume_above_measured_percent": 7.2, "vCPU_hours": 0.11, "longest_run": "Our DFT code, revPBE relaxation (20 atoms, 45 k-points, 9 steps): 39 s on 4 vCPUs (AMD EPYC)"}, {"method": "RPBE", "program": "our DFT code", "values": {"volume": 11.86, "a": 10.023, "b": 9.168, "c": 5.399, "β": 107.07}, "minus_measured": {"volume": 0.9, "a": 0.283, "b": 0.251, "c": 0.149, "β": 1.2}, "volume_above_measured_percent": 8.1, "vCPU_hours": 0.15, "longest_run": "Our DFT code, RPBE relaxation (20 atoms, 45 k-points, 9 steps): 66 s on 4 vCPUs (Intel Xeon)"}, {"method": "PBEsol, at 300 K with vibrations, on the crystal relaxed again in that", "program": "Our DFT code; the learned potential PET-OMAD; the learned potential PET-MAD; the learned potential PET-OMat", "relaxed_again_from": "r²SCAN", "calculation": "quasi-harmonic phonons", "notes": ["Learned potentials only chose its wavevectors and screened its stability."], "values": {"volume": 11.15}, "details": {"volume": "and 11.00 without them"}, "minus_measured": {"volume": 0.19}, "vCPU_hours": 1.9, "longest_run": "Our DFT code, PBEsol single point (40 atoms, 3×3×3 k-mesh): 49 s on 4 vCPUs (Intel Xeon)"}], "GGAs with dispersion forces": [{"method": "BEEF-vdW", "program": "VASP 6.6.1", "values": {"volume": 11.45, "a": 9.9, "b": 9.045, "c": 5.327, "β": 106.18}, "minus_measured": {"volume": 0.49, "a": 0.16, "b": 0.128, "c": 0.077, "β": 0.31}, "volume_above_measured_percent": 4.4}, {"method": "optB86b-vdW", "program": "VASP 6.6.1", "values": {"volume": 11.07, "a": 9.793, "b": 8.911, "c": 5.274, "β": 105.74}, "minus_measured": {"volume": 0.11, "a": 0.053, "b": -0.006, "c": 0.024, "β": -0.13}, "volume_above_measured_percent": 1.0}, {"method": "optB88-vdW", "program": "VASP 6.6.1", "values": {"volume": 11.12, "a": 9.805, "b": 8.923, "c": 5.282, "β": 105.74}, "minus_measured": {"volume": 0.16, "a": 0.065, "b": 0.006, "c": 0.032, "β": -0.13}, "volume_above_measured_percent": 1.4}, {"method": "PBE+D3", "program": "our DFT code", "values": {"volume": 11.06, "a": 9.784, "b": 8.915, "c": 5.271, "β": 105.84}, "minus_measured": {"volume": 0.1, "a": 0.044, "b": -0.002, "c": 0.021, "β": -0.03}, "volume_above_measured_percent": 0.8, "vCPU_hours": 0.13, "longest_run": "Our DFT code, PBE+D3 relaxation (20 atoms, 45 k-points, 9 steps): 64 s on 4 vCPUs (AMD EPYC)"}, {"method": "rev-vdW-DF2", "program": "VASP 6.6.1", "values": {"volume": 11.1, "a": 9.8, "b": 8.917, "c": 5.276, "β": 105.69}, "minus_measured": {"volume": 0.14, "a": 0.06, "b": 0.0, "c": 0.026, "β": -0.18}, "volume_above_measured_percent": 1.2}, {"method": "revPBE+D3", "program": "our DFT code", "values": {"volume": 11.03, "a": 9.772, "b": 8.908, "c": 5.263, "β": 105.64}, "minus_measured": {"volume": 0.07, "a": 0.032, "b": -0.009, "c": 0.013, "β": -0.23}, "volume_above_measured_percent": 0.6, "vCPU_hours": 0.14, "longest_run": "Our DFT code, revPBE+D3 relaxation (20 atoms, 45 k-points, 9 steps): 59 s on 4 vCPUs (AMD EPYC)"}, {"method": "rVV10", "program": "VASP 6.6.1", "values": {"volume": 11.25, "a": 9.843, "b": 8.959, "c": 5.304, "β": 105.75}, "minus_measured": {"volume": 0.29, "a": 0.103, "b": 0.042, "c": 0.054, "β": -0.12}, "volume_above_measured_percent": 2.6}, {"method": "vdW-DF-cx", "program": "VASP 6.6.1", "values": {"volume": 11.04, "a": 9.783, "b": 8.904, "c": 5.268, "β": 105.77}, "minus_measured": {"volume": 0.08, "a": 0.043, "b": -0.013, "c": 0.018, "β": -0.1}, "volume_above_measured_percent": 0.7}, {"method": "vdW-DF2", "program": "VASP 6.6.1", "values": {"volume": 11.6, "a": 9.944, "b": 9.056, "c": 5.36, "β": 105.93}, "minus_measured": {"volume": 0.64, "a": 0.204, "b": 0.139, "c": 0.11, "β": 0.06}, "volume_above_measured_percent": 5.8}, {"method": "vdW-DF3-opt2", "program": "VASP 6.6.1", "values": {"volume": 11.03, "a": 9.782, "b": 8.894, "c": 5.266, "β": 105.63}, "minus_measured": {"volume": 0.07, "a": 0.042, "b": -0.023, "c": 0.016, "β": -0.24}, "volume_above_measured_percent": 0.6}], "meta-GGAs": [{"method": "LAK", "program": "VASP 6.6.1", "values": {"volume": 11.03, "a": 9.77, "b": 8.917, "c": 5.263, "β": 105.84}, "minus_measured": {"volume": 0.07, "a": 0.03, "b": 0.0, "c": 0.013, "β": -0.03}, "volume_above_measured_percent": 0.6}, {"method": "MS2", "program": "VASP 6.6.1", "values": {"volume": 10.96, "a": 9.759, "b": 8.901, "c": 5.249, "β": 105.98}, "minus_measured": {"volume": 0.0, "a": 0.019, "b": -0.016, "c": -0.001, "β": 0.11}, "volume_above_measured_percent": -0.1}, {"method": "revTPSS", "program": "VASP 6.6.1", "values": {"volume": 11.09, "a": 9.798, "b": 8.931, "c": 5.273, "β": 105.9}, "minus_measured": {"volume": 0.13, "a": 0.058, "b": 0.014, "c": 0.023, "β": 0.03}, "volume_above_measured_percent": 1.2}, {"method": "r²SCAN", "program": "our DFT code", "values": {"volume": 10.99, "a": 9.759, "b": 8.907, "c": 5.26, "β": 105.99}, "minus_measured": {"volume": 0.03, "a": 0.019, "b": -0.01, "c": 0.01, "β": 0.12}, "volume_above_measured_percent": 0.2, "vCPU_hours": 0.21, "longest_run": "Our DFT code, r²SCAN single point (20 atoms, 45 k-points, spin-polarised): 43 s on 4 vCPUs (Intel Xeon)"}, {"method": "r²SCAN", "program": "VASP 6.6.1", "values": {"volume": 10.95, "a": 9.75, "b": 8.896, "c": 5.254, "β": 105.94}, "minus_measured": {"volume": -0.01, "a": 0.01, "b": -0.021, "c": 0.004, "β": 0.07}, "volume_above_measured_percent": -0.1}, {"method": "r²SCAN+D3", "program": "our DFT code", "values": {"volume": 10.84, "a": 9.718, "b": 8.859, "c": 5.236, "β": 105.78}, "minus_measured": {"volume": -0.12, "a": -0.022, "b": -0.058, "c": -0.014, "β": -0.09}, "volume_above_measured_percent": -1.1, "vCPU_hours": 0.21, "longest_run": "Our DFT code, r²SCAN+D3 single point (20 atoms, 45 k-points, spin-polarised): 43 s on 4 vCPUs (Intel Xeon)"}, {"method": "r²SCAN+D4", "program": "our DFT code", "values": {"volume": 10.89, "a": 9.729, "b": 8.872, "c": 5.245, "β": 105.89}, "minus_measured": {"volume": -0.07, "a": -0.011, "b": -0.045, "c": -0.005, "β": 0.02}, "volume_above_measured_percent": -0.7, "vCPU_hours": 0.18, "longest_run": "Our DFT code, r²SCAN+D4 single point (20 atoms, 45 k-points, spin-polarised): 43 s on 4 vCPUs (Intel Xeon)"}, {"method": "r²SCAN+rVV10", "program": "our DFT code", "values": {"volume": 10.87, "a": 9.723, "b": 8.865, "c": 5.239, "β": 105.76}, "minus_measured": {"volume": -0.09, "a": -0.017, "b": -0.052, "c": -0.011, "β": -0.11}, "volume_above_measured_percent": -0.9, "vCPU_hours": 0.23, "longest_run": "Our DFT code, r²SCAN+rVV10 single point with band energies (20 atoms, 45 k-points, bands at 6 k-points): 25 s on 4 vCPUs (AMD EPYC)"}, {"method": "SCAN", "program": "VASP 6.6.1", "values": {"volume": 10.88, "a": 9.727, "b": 8.875, "c": 5.245, "β": 106.02}, "minus_measured": {"volume": -0.08, "a": -0.013, "b": -0.042, "c": -0.005, "β": 0.15}, "volume_above_measured_percent": -0.8}, {"method": "r²SCAN, at 300 K with vibrations", "program": "Our DFT code; the learned potential PET-OMAD; the learned potential PET-MAD; the learned potential PET-OMat", "structure_from": "r²SCAN", "calculation": "quasi-harmonic phonons", "notes": ["Learned potentials only chose its wavevectors and screened its stability."], "values": {"volume": 11.13}, "details": {"volume": "and 10.99 without them"}, "minus_measured": {"volume": 0.17}, "vCPU_hours": 4.0, "longest_run": "Our DFT code, r²SCAN single point (40 atoms, 3×3×3 k-mesh): 43 s on 16 vCPUs (AMD EPYC)"}], "hybrid functionals": [{"method": "B3LYP", "program": "our DFT code", "values": {"volume": 11.31, "a": 9.86, "b": 9.003, "c": 5.315, "β": 106.58}, "minus_measured": {"volume": 0.35, "a": 0.12, "b": 0.086, "c": 0.065, "β": 0.71}, "volume_above_measured_percent": 3.1, "vCPU_hours": 0.67, "longest_run": "Our DFT code, B3LYP relaxation (20 atoms, 12 k-points, 7 steps): 74 s on 16 vCPUs (AMD EPYC)"}, {"method": "HSE06", "program": "our DFT code", "values": {"volume": 11.07, "a": 9.788, "b": 8.942, "c": 5.273, "β": 106.31}, "minus_measured": {"volume": 0.11, "a": 0.048, "b": 0.025, "c": 0.023, "β": 0.44}, "volume_above_measured_percent": 1.0, "vCPU_hours": 0.74, "longest_run": "Our DFT code, HSE06 relaxation (20 atoms, 12 k-points, 7 steps): 88 s on 16 vCPUs (AMD EPYC)"}, {"method": "HSE06+D3", "program": "our DFT code", "values": {"volume": 10.72, "a": 9.682, "b": 8.824, "c": 5.214, "β": 105.76}, "minus_measured": {"volume": -0.24, "a": -0.058, "b": -0.093, "c": -0.036, "β": -0.11}, "volume_above_measured_percent": -2.3, "vCPU_hours": 0.81, "longest_run": "Our DFT code, HSE06+D3 relaxation (20 atoms, 12 k-points, 5 steps): 85 s on 16 vCPUs (AMD EPYC)"}, {"method": "HSEsol", "program": "our DFT code", "values": {"volume": 10.79, "a": 9.704, "b": 8.847, "c": 5.227, "β": 106}, "minus_measured": {"volume": -0.17, "a": -0.036, "b": -0.07, "c": -0.023, "β": 0.13}, "volume_above_measured_percent": -1.6, "vCPU_hours": 0.55, "longest_run": "Our DFT code, HSEsol relaxation (20 atoms, 12 k-points, 5 steps): 49 s on 16 vCPUs (AMD EPYC)"}, {"method": "PBE0", "program": "our DFT code", "values": {"volume": 11.06, "a": 9.782, "b": 8.938, "c": 5.269, "β": 106.26}, "minus_measured": {"volume": 0.1, "a": 0.042, "b": 0.021, "c": 0.019, "β": 0.39}, "volume_above_measured_percent": 0.8, "vCPU_hours": 0.6, "longest_run": "Our DFT code, PBE0 relaxation (20 atoms, 12 k-points, 6 steps): 61 s on 16 vCPUs (AMD EPYC)"}, {"method": "r²SCAN0", "program": "our DFT code", "values": {"volume": 10.82, "a": 9.708, "b": 8.868, "c": 5.229, "β": 105.95}, "minus_measured": {"volume": -0.14, "a": -0.032, "b": -0.049, "c": -0.021, "β": 0.08}, "volume_above_measured_percent": -1.3, "vCPU_hours": 0.7, "longest_run": "Our DFT code, r²SCAN0 relaxation (20 atoms, 12 k-points, 6 steps): 73 s on 16 vCPUs (AMD EPYC)"}, {"method": "r²SCANh", "program": "our DFT code", "values": {"volume": 10.92, "a": 9.739, "b": 8.887, "c": 5.247, "β": 105.95}, "minus_measured": {"volume": -0.04, "a": -0.001, "b": -0.03, "c": -0.003, "β": 0.08}, "volume_above_measured_percent": -0.4, "vCPU_hours": 0.48, "longest_run": "Our DFT code, r²SCAN single point (20 atoms, 45 k-points, spin-polarised): 43 s on 4 vCPUs (Intel Xeon)"}], "quantum Monte Carlo and coupled clusters": [{"method": "AFQMC", "program": "Our DFT code; VASP 6.6.1", "structure_from": "r²SCAN", "calculation": "AFQMC on the volume", "qualified_as": {"volume": "in a supercell of 20 atoms, carried to the infinite crystal by the RPA"}, "uncertainty_of_the_calculation": {"volume": 0.12}, "notes": ["Our DFT code calculated the energy by auxiliary-field quantum Monte Carlo (AFQMC) at 9.94, 10.99 and 12.14 Å³ per atom, in a supercell of 20 atoms at one k-point, with a basis made from PBEsol's orbitals. VASP carried it to the infinite crystal by the random-phase approximation (RPA) on Hartree–Fock orbitals. The cell's shape changes as it does under a slight pressure in r²SCAN. At each volume, r²SCAN relaxed the atoms."], "values": {"volume": 10.97}, "minus_measured": {"volume": 0.01}}]}, "without_a_value": [{"methods": ["OFR2 in VASP"], "why": "Our set-up doesn't run it."}]}